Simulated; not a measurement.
{"formula": "CsLu7S11", "space_group": "Cmce", "property": "cell", "units": {"volume": "Å³ per atom", "a": "Å", "b": "Å", "c": "Å"}, "notes": ["The measured volume is a single paper's, mostly at room temperature, and other papers' can differ from it by 1 or 2%.", "A calculated cell leaves out zero-point and thermal expansion, unless its method names them.", "The starting structure is a measured one from the Crystallography Open Database, with 76 atoms in the primitive cell.", "A method without structure_from relaxed the crystal itself. Its time sums all of its runs on this crystal, with any search of magnetic orders. A method with structure_from starts from that ground state, whose runs its time leaves out, and so does one with relaxed_again_from, which then relaxes the crystal by its own method. Runs on elements and free atoms, which many crystals share, are mostly left out too. Machines differ, so like runs' times can differ severalfold. K-points are counted before symmetry."], "measured": [{"quantity": "volume", "value": 25.13, "conditions": "at an unlisted temperature", "source": "Lin et al., Inorganic Chemistry, 2012; COD 4328906"}, {"quantity": "a", "value": 15.228, "conditions": "at an unlisted temperature", "source": "Lin et al., Inorganic Chemistry, 2012; COD 4328906"}, {"quantity": "b", "value": 13.357, "conditions": "at an unlisted temperature", "source": "Lin et al., Inorganic Chemistry, 2012; COD 4328906"}, {"quantity": "c", "value": 18.777, "conditions": "at an unlisted temperature", "source": "Lin et al., Inorganic Chemistry, 2012; COD 4328906"}], "calculated": {"the local density approximation": [{"method": "LDA", "program": "our DFT code", "values": {"volume": 23.51, "a": 14.872, "b": 13.066, "c": 18.392}, "minus_measured": {"volume": -1.62, "a": -0.356, "b": -0.291, "c": -0.385}, "volume_above_measured_percent": -6.4, "vCPU_hours": 1.1, "longest_run": "Our DFT code, LDA single point with band energies (76 atoms, 8 k-points, bands at 23 k-points): 64 s on 16 vCPUs (AMD EPYC)"}], "GGAs": [{"method": "AM05", "program": "VASP 6.6.1", "values": {"volume": 24.78, "a": 15.191, "b": 13.269, "c": 18.684}, "minus_measured": {"volume": -0.35, "a": -0.037, "b": -0.088, "c": -0.093}, "volume_above_measured_percent": -1.4}, {"method": "BLYP", "program": "our DFT code", "values": {"volume": 26.98, "a": 15.674, "b": 13.639, "c": 19.185}, "minus_measured": {"volume": 1.85, "a": 0.446, "b": 0.282, "c": 0.408}, "volume_above_measured_percent": 7.4, "vCPU_hours": 1.4, "longest_run": "Our DFT code, BLYP single point (76 atoms, 18 k-points): 95 s on 16 vCPUs (Intel Xeon)"}, {"method": "PBE", "program": "VASP 6.6.1", "values": {"volume": 25.75, "a": 15.396, "b": 13.441, "c": 18.917}, "minus_measured": {"volume": 0.62, "a": 0.168, "b": 0.084, "c": 0.14}, "volume_above_measured_percent": 2.5}, {"method": "PBE", "program": "our DFT code", "values": {"volume": 25.64, "a": 15.373, "b": 13.421, "c": 18.891}, "minus_measured": {"volume": 0.51, "a": 0.145, "b": 0.064, "c": 0.114}, "volume_above_measured_percent": 2.0, "vCPU_hours": 1.0, "longest_run": "Our DFT code, PBE relaxation (76 atoms, 8 k-points, 5 steps): 55 s on 16 vCPUs (Intel Xeon)"}, {"method": "PBEsol", "program": "our DFT code", "values": {"volume": 24.4, "a": 15.086, "b": 13.212, "c": 18.606}, "minus_measured": {"volume": -0.73, "a": -0.142, "b": -0.145, "c": -0.171}, "volume_above_measured_percent": -2.9, "vCPU_hours": 1.8, "longest_run": "Our DFT code, PBEsol single point (76 atoms, 32 k-points): 2.2 min on 16 vCPUs (Intel Xeon)"}, {"method": "PBEsol", "program": "VASP 6.6.1", "values": {"volume": 24.31, "a": 15.053, "b": 13.209, "c": 18.581}, "minus_measured": {"volume": -0.82, "a": -0.175, "b": -0.148, "c": -0.196}, "volume_above_measured_percent": -3.3}, {"method": "revPBE", "program": "our DFT code", "values": {"volume": 26.43, "a": 15.567, "b": 13.54, "c": 19.064}, "minus_measured": {"volume": 1.3, "a": 0.339, "b": 0.183, "c": 0.287}, "volume_above_measured_percent": 5.2, "vCPU_hours": 1.1, "longest_run": "Our DFT code, revPBE single point (76 atoms, 18 k-points): 71 s on 16 vCPUs (Intel Xeon)"}, {"method": "RPBE", "program": "our DFT code", "values": {"volume": 26.71, "a": 15.632, "b": 13.58, "c": 19.122}, "minus_measured": {"volume": 1.58, "a": 0.404, "b": 0.223, "c": 0.345}, "volume_above_measured_percent": 6.3, "vCPU_hours": 1.1, "longest_run": "Our DFT code, RPBE single point with band energies (76 atoms, 8 k-points, bands at 13 k-points): 60 s on 16 vCPUs (Intel Xeon)"}], "GGAs with dispersion forces": [{"method": "BEEF-vdW", "program": "VASP 6.6.1", "values": {"volume": 26.01, "a": 15.451, "b": 13.492, "c": 18.968}, "minus_measured": {"volume": 0.88, "a": 0.223, "b": 0.135, "c": 0.191}, "volume_above_measured_percent": 3.5}, {"method": "optB86b-vdW", "program": "VASP 6.6.1", "values": {"volume": 24.64, "a": 15.113, "b": 13.276, "c": 18.664}, "minus_measured": {"volume": -0.49, "a": -0.115, "b": -0.081, "c": -0.113}, "volume_above_measured_percent": -2.0}, {"method": "optB88-vdW", "program": "VASP 6.6.1", "values": {"volume": 25.15, "a": 15.227, "b": 13.367, "c": 18.785}, "minus_measured": {"volume": 0.02, "a": -0.001, "b": 0.01, "c": 0.008}, "volume_above_measured_percent": 0.1}, {"method": "PBE+D3", "program": "our DFT code", "values": {"volume": 24.6, "a": 15.107, "b": 13.269, "c": 18.653}, "minus_measured": {"volume": -0.53, "a": -0.121, "b": -0.088, "c": -0.124}, "volume_above_measured_percent": -2.1, "vCPU_hours": 1.2, "longest_run": "Our DFT code, PBE+D3 single point with band energies (76 atoms, 8 k-points, bands at 12 k-points): 63 s on 16 vCPUs (AMD EPYC)"}, {"method": "rev-vdW-DF2", "program": "VASP 6.6.1", "values": {"volume": 24.79, "a": 15.147, "b": 13.303, "c": 18.697}, "minus_measured": {"volume": -0.34, "a": -0.081, "b": -0.054, "c": -0.08}, "volume_above_measured_percent": -1.4}, {"method": "revPBE+D3", "program": "our DFT code", "values": {"volume": 24.39, "a": 15.051, "b": 13.24, "c": 18.603}, "minus_measured": {"volume": -0.74, "a": -0.177, "b": -0.117, "c": -0.174}, "volume_above_measured_percent": -2.9, "vCPU_hours": 1.6, "longest_run": "Our DFT code, revPBE+D3 single point (76 atoms, 32 k-points): 2.1 min on 16 vCPUs (Intel Xeon)"}, {"method": "rVV10", "program": "VASP 6.6.1", "values": {"volume": 25.55, "a": 15.291, "b": 13.447, "c": 18.884}, "minus_measured": {"volume": 0.42, "a": 0.063, "b": 0.09, "c": 0.107}, "volume_above_measured_percent": 1.7}, {"method": "vdW-DF-cx", "program": "VASP 6.6.1", "values": {"volume": 24.56, "a": 15.107, "b": 13.253, "c": 18.643}, "minus_measured": {"volume": -0.57, "a": -0.121, "b": -0.104, "c": -0.134}, "volume_above_measured_percent": -2.3}, {"method": "vdW-DF2", "program": "VASP 6.6.1", "values": {"volume": 26.9, "a": 15.587, "b": 13.67, "c": 19.188}, "minus_measured": {"volume": 1.77, "a": 0.359, "b": 0.313, "c": 0.411}, "volume_above_measured_percent": 7.0}, {"method": "vdW-DF3-opt2", "program": "VASP 6.6.1", "values": {"volume": 24.72, "a": 15.133, "b": 13.291, "c": 18.684}, "minus_measured": {"volume": -0.41, "a": -0.095, "b": -0.066, "c": -0.093}, "volume_above_measured_percent": -1.6}], "meta-GGAs": [{"method": "LAK", "program": "VASP 6.6.1", "values": {"volume": 25.85, "a": 15.393, "b": 13.479, "c": 18.933}, "minus_measured": {"volume": 0.72, "a": 0.165, "b": 0.122, "c": 0.156}, "volume_above_measured_percent": 2.9}, {"method": "MS2", "program": "VASP 6.6.1", "values": {"volume": 24.98, "a": 15.241, "b": 13.304, "c": 18.729}, "minus_measured": {"volume": -0.15, "a": 0.013, "b": -0.053, "c": -0.048}, "volume_above_measured_percent": -0.6}, {"method": "r²SCAN", "program": "our DFT code", "values": {"volume": 25.23, "a": 15.274, "b": 13.357, "c": 18.795}, "minus_measured": {"volume": 0.1, "a": 0.046, "b": 0.0, "c": 0.018}, "volume_above_measured_percent": 0.4, "vCPU_hours": 2.4, "longest_run": "Our DFT code, r²SCAN single point with band energies (76 atoms, 8 k-points, bands at 12 k-points): 2.8 min on 16 vCPUs (Intel Xeon)"}, {"method": "r²SCAN", "program": "VASP 6.6.1", "values": {"volume": 25.39, "a": 15.302, "b": 13.394, "c": 18.831}, "minus_measured": {"volume": 0.26, "a": 0.074, "b": 0.037, "c": 0.054}, "volume_above_measured_percent": 1.0}, {"method": "r²SCAN+D3", "program": "our DFT code", "values": {"volume": 24.78, "a": 15.158, "b": 13.291, "c": 18.696}, "minus_measured": {"volume": -0.35, "a": -0.07, "b": -0.066, "c": -0.081}, "volume_above_measured_percent": -1.4, "vCPU_hours": 1.9, "longest_run": "Our DFT code, r²SCAN+D3 single point with band energies (76 atoms, 8 k-points, bands at 12 k-points): 2.0 min on 16 vCPUs (Intel Xeon)"}, {"method": "r²SCAN+D4", "program": "our DFT code", "values": {"volume": 24.96, "a": 15.204, "b": 13.318, "c": 18.734}, "minus_measured": {"volume": -0.17, "a": -0.024, "b": -0.039, "c": -0.043}, "volume_above_measured_percent": -0.7, "vCPU_hours": 1.9, "longest_run": "Our DFT code, r²SCAN+D4 single point (76 atoms, 32 k-points): 2.9 min on 16 vCPUs (Intel Xeon)"}, {"method": "r²SCAN+rVV10", "program": "our DFT code", "values": {"volume": 24.79, "a": 15.157, "b": 13.294, "c": 18.701}, "minus_measured": {"volume": -0.34, "a": -0.071, "b": -0.063, "c": -0.076}, "volume_above_measured_percent": -1.3, "vCPU_hours": 1.5, "longest_run": "Our DFT code, r²SCAN+rVV10 single point (76 atoms, 32 k-points): 1.7 min on 16 vCPUs (Intel Xeon)"}, {"method": "SCAN", "program": "VASP 6.6.1", "values": {"volume": 24.94, "a": 15.222, "b": 13.306, "c": 18.718}, "minus_measured": {"volume": -0.19, "a": -0.006, "b": -0.051, "c": -0.059}, "volume_above_measured_percent": -0.7}], "hybrid functionals": [{"method": "B3LYP", "program": "our DFT code", "values": {"volume": 26.63, "a": 15.607, "b": 13.587, "c": 19.09}, "minus_measured": {"volume": 1.5, "a": 0.379, "b": 0.23, "c": 0.313}, "volume_above_measured_percent": 6.0, "vCPU_hours": 5.0, "longest_run": "Our DFT code, B3LYP relaxation (76 atoms, 2 k-points, 6 steps): 3.1 min on 32 vCPUs (Intel Xeon)"}, {"method": "HSE06", "program": "our DFT code", "values": {"volume": 25.63, "a": 15.384, "b": 13.424, "c": 18.865}, "minus_measured": {"volume": 0.5, "a": 0.156, "b": 0.067, "c": 0.088}, "volume_above_measured_percent": 2.0, "vCPU_hours": 5.3, "longest_run": "Our DFT code, HSE06 relaxation (76 atoms, 2 k-points, 5 steps): 3.9 min on 32 vCPUs (AMD EPYC)"}, {"method": "HSE06", "program": "VASP 6.6.1", "values": {"volume": 25.63, "a": 15.344, "b": 13.429, "c": 18.906}, "minus_measured": {"volume": 0.5, "a": 0.116, "b": 0.072, "c": 0.129}, "volume_above_measured_percent": 2.0}, {"method": "HSE06+D3", "program": "our DFT code", "values": {"volume": 24.38, "a": 15.064, "b": 13.238, "c": 18.58}, "minus_measured": {"volume": -0.75, "a": -0.164, "b": -0.119, "c": -0.197}, "volume_above_measured_percent": -3.0, "vCPU_hours": 4.1, "longest_run": "Our DFT code, HSE06+D3 relaxation (76 atoms, 2 k-points, 5 steps): 2.5 min on 32 vCPUs (AMD EPYC)"}, {"method": "HSEsol", "program": "our DFT code", "values": {"volume": 24.8, "a": 15.199, "b": 13.287, "c": 18.666}, "minus_measured": {"volume": -0.33, "a": -0.029, "b": -0.07, "c": -0.111}, "volume_above_measured_percent": -1.3, "vCPU_hours": 37, "longest_run": "Our DFT code, HSEsol relaxation (76 atoms, 2 k-points, 5 steps): 57 min on 32 vCPUs (Intel Xeon)"}, {"method": "PBE0", "program": "our DFT code", "values": {"volume": 25.61, "a": 15.378, "b": 13.421, "c": 18.861}, "minus_measured": {"volume": 0.48, "a": 0.15, "b": 0.064, "c": 0.084}, "volume_above_measured_percent": 1.9, "vCPU_hours": 5.4, "longest_run": "Our DFT code, PBE0 single point (76 atoms, 4 k-points): 4.0 min on 32 vCPUs (AMD EPYC)"}, {"method": "r²SCAN0", "program": "our DFT code", "values": {"volume": 25.41, "a": 15.323, "b": 13.39, "c": 18.822}, "minus_measured": {"volume": 0.28, "a": 0.095, "b": 0.033, "c": 0.045}, "volume_above_measured_percent": 1.1, "vCPU_hours": 6.7, "longest_run": "Our DFT code, r²SCAN0 relaxation (76 atoms, 2 k-points, 5 steps): 6.6 min on 32 vCPUs (AMD EPYC)"}, {"method": "r²SCANh", "program": "our DFT code", "values": {"volume": 25.33, "a": 15.314, "b": 13.371, "c": 18.804}, "minus_measured": {"volume": 0.2, "a": 0.086, "b": 0.014, "c": 0.027}, "volume_above_measured_percent": 0.8, "vCPU_hours": 4.0, "longest_run": "Our DFT code, r²SCANh relaxation (76 atoms, 2 k-points, 5 steps): 2.1 min on 32 vCPUs (AMD EPYC)"}]}, "without_a_value": [{"methods": ["r²SCAN in ABINIT"]}, {"methods": ["revTPSS in VASP"], "why": "Our set-up doesn't run it."}, {"methods": ["r²SCAN-L in VASP"], "why": "Our set-up doesn't run it."}, {"methods": ["OFR2 in VASP"], "why": "Our set-up doesn't run it."}]}